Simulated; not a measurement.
{"formula": "MnNiSb", "space_group": "F-43m", "property": "cell", "units": {"volume": "Å³ per atom", "a": "Å"}, "notes": ["The measured volume is a single paper's, mostly at room temperature, and other papers' can differ from it by 1 or 2%.", "A calculated cell leaves out zero-point and thermal expansion, unless its method names them.", "The starting structure is a measured one from the Crystallography Open Database, with 3 atoms in the primitive cell.", "The ground states with a U are in PBE+U (U = 3.9 eV on Mn and 6.2 eV on Ni).", "Each ground state has the lowest of a few collinear magnetic orders, which needn't be the real crystal's.", "A method without structure_from relaxed the crystal itself. Its time sums all of its runs on this crystal, with any search of magnetic orders. A method with structure_from starts from that ground state, whose runs its time leaves out, and so does one with relaxed_again_from, which then relaxes the crystal by its own method. Runs on elements and free atoms, which many crystals share, are mostly left out too. Machines differ, so like runs' times can differ severalfold. K-points are counted before symmetry."], "measured": [{"quantity": "volume", "value": 17.35, "conditions": "at an unlisted temperature", "source": "Otto et al., Journal of Physics: Condensed Matter 1, 2341, 1989; COD 1538915"}, {"quantity": "a", "value": 5.927, "conditions": "at an unlisted temperature", "source": "Otto et al., Journal of Physics: Condensed Matter 1, 2341, 1989; COD 1538915"}], "calculated": {"the local density approximation": [{"method": "LDA", "program": "our DFT code", "values": {"volume": 15.86, "a": 5.752}, "minus_measured": {"volume": -1.49, "a": -0.175}, "volume_above_measured_percent": -8.6, "magnetic_order": "ferromagnetic", "vCPU_hours": 0.25, "longest_run": "Our DFT code, LDA relaxation (6 atoms, 392 k-points, spin-polarised, 4 steps): 43 s on 4 vCPUs (AMD EPYC)"}], "GGAs": [{"method": "AM05", "program": "VASP 6.6.1", "values": {"volume": 16.38, "a": 5.815}, "minus_measured": {"volume": -0.97, "a": -0.112}, "volume_above_measured_percent": -5.6, "magnetic_order": "ferromagnetic"}, {"method": "BLYP", "program": "our DFT code", "values": {"volume": 18.19, "a": 6.021}, "minus_measured": {"volume": 0.84, "a": 0.094}, "volume_above_measured_percent": 4.8, "magnetic_order": "ferromagnetic", "vCPU_hours": 0.26, "longest_run": "Our DFT code, BLYP relaxation (6 atoms, 360 k-points, spin-polarised, 4 steps): 49 s on 4 vCPUs (AMD EPYC)"}, {"method": "PBE", "program": "VASP 6.6.1", "values": {"volume": 17.22, "a": 5.912}, "minus_measured": {"volume": -0.13, "a": -0.015}, "volume_above_measured_percent": -0.7, "magnetic_order": "ferromagnetic"}, {"method": "PBE", "program": "our DFT code", "values": {"volume": 17.2, "a": 5.909}, "minus_measured": {"volume": -0.15, "a": -0.018}, "volume_above_measured_percent": -0.9, "magnetic_order": "ferromagnetic", "vCPU_hours": 0.12, "longest_run": "Our DFT code, PBE single point (6 atoms, 864 k-points, spin-polarised): 14 s on 4 vCPUs (AMD EPYC)"}, {"method": "PBEsol", "program": "our DFT code", "values": {"volume": 16.41, "a": 5.817}, "minus_measured": {"volume": -0.94, "a": -0.11}, "volume_above_measured_percent": -5.4, "magnetic_order": "ferromagnetic", "vCPU_hours": 0.11, "longest_run": "Our DFT code, PBEsol single point (6 atoms, 864 k-points, spin-polarised): 13 s on 4 vCPUs (AMD EPYC)"}, {"method": "PBEsol", "program": "VASP 6.6.1", "values": {"volume": 16.44, "a": 5.821}, "minus_measured": {"volume": -0.91, "a": -0.106}, "volume_above_measured_percent": -5.3, "magnetic_order": "ferromagnetic"}, {"method": "revPBE", "program": "our DFT code", "values": {"volume": 17.58, "a": 5.953}, "minus_measured": {"volume": 0.23, "a": 0.026}, "volume_above_measured_percent": 1.3, "magnetic_order": "ferromagnetic", "vCPU_hours": 0.36, "longest_run": "Our DFT code, revPBE relaxation (6 atoms, 392 k-points, spin-polarised, 4 steps): 56 s on 4 vCPUs (AMD EPYC)"}, {"method": "RPBE", "program": "our DFT code", "values": {"volume": 17.73, "a": 5.97}, "minus_measured": {"volume": 0.38, "a": 0.043}, "volume_above_measured_percent": 2.2, "magnetic_order": "ferromagnetic", "vCPU_hours": 0.29, "longest_run": "Our DFT code, RPBE relaxation (6 atoms, 392 k-points, spin-polarised, 4 steps): 53 s on 4 vCPUs (AMD EPYC)"}], "GGAs with dispersion forces": [{"method": "BEEF-vdW", "program": "VASP 6.6.1", "values": {"volume": 17.68, "a": 5.964}, "minus_measured": {"volume": 0.33, "a": 0.037}, "volume_above_measured_percent": 1.9, "magnetic_order": "ferromagnetic"}, {"method": "optB86b-vdW", "program": "VASP 6.6.1", "values": {"volume": 16.84, "a": 5.869}, "minus_measured": {"volume": -0.51, "a": -0.058}, "volume_above_measured_percent": -2.9, "magnetic_order": "ferromagnetic"}, {"method": "optB88-vdW", "program": "VASP 6.6.1", "values": {"volume": 17.18, "a": 5.908}, "minus_measured": {"volume": -0.17, "a": -0.019}, "volume_above_measured_percent": -1.0, "magnetic_order": "ferromagnetic"}, {"method": "PBE+D3", "program": "our DFT code", "values": {"volume": 16.61, "a": 5.841}, "minus_measured": {"volume": -0.74, "a": -0.086}, "volume_above_measured_percent": -4.3, "magnetic_order": "ferromagnetic", "vCPU_hours": 0.27, "longest_run": "Our DFT code, PBE+D3 relaxation (6 atoms, 392 k-points, spin-polarised, 4 steps): 49 s on 4 vCPUs (AMD EPYC)"}, {"method": "rev-vdW-DF2", "program": "VASP 6.6.1", "values": {"volume": 16.9, "a": 5.875}, "minus_measured": {"volume": -0.45, "a": -0.052}, "volume_above_measured_percent": -2.6, "magnetic_order": "ferromagnetic"}, {"method": "revPBE+D3", "program": "our DFT code", "caution": "Some of these results are doubtful; see the notes after them.", "values": {"volume": 16.42, "a": 5.819}, "minus_measured": {"volume": -0.93, "a": -0.108}, "volume_above_measured_percent": -5.3, "magnetic_order": "ferromagnetic", "vCPU_hours": 0.25, "longest_run": "Our DFT code, revPBE+D3 relaxation (6 atoms, 392 k-points, spin-polarised, 4 steps): 49 s on 4 vCPUs (AMD EPYC)", "notes_on_the_results": {"notes": ["D3's coefficients change steeply with this crystal's size, which may have given it a false cell, energy, modulus or magnetic order."]}}, {"method": "rVV10", "program": "VASP 6.6.1", "values": {"volume": 17.55, "a": 5.949}, "minus_measured": {"volume": 0.2, "a": 0.022}, "volume_above_measured_percent": 1.1, "magnetic_order": "ferromagnetic"}, {"method": "vdW-DF-cx", "program": "VASP 6.6.1", "values": {"volume": 16.59, "a": 5.84}, "minus_measured": {"volume": -0.76, "a": -0.087}, "volume_above_measured_percent": -4.4, "magnetic_order": "ferromagnetic"}, {"method": "vdW-DF2", "program": "VASP 6.6.1", "values": {"volume": 18.86, "a": 6.094}, "minus_measured": {"volume": 1.51, "a": 0.167}, "volume_above_measured_percent": 8.7, "magnetic_order": "ferromagnetic"}, {"method": "vdW-DF3-opt2", "program": "VASP 6.6.1", "values": {"volume": 16.83, "a": 5.867}, "minus_measured": {"volume": -0.52, "a": -0.06}, "volume_above_measured_percent": -3.0, "magnetic_order": "ferromagnetic"}], "meta-GGAs": [{"method": "LAK", "program": "VASP 6.6.1", "values": {"volume": 18.01, "a": 6.002}, "minus_measured": {"volume": 0.66, "a": 0.075}, "volume_above_measured_percent": 3.8, "magnetic_order": "ferromagnetic"}, {"method": "MS2", "program": "VASP 6.6.1", "notes": ["In our tests on magnetic metals, MS2's runs in VASP on one structure settled in states up to 0.17 eV per atom apart."], "values": {"volume": 16.61, "a": 5.842}, "minus_measured": {"volume": -0.74, "a": -0.085}, "volume_above_measured_percent": -4.3, "magnetic_order": "ferromagnetic"}, {"method": "revTPSS", "program": "VASP 6.6.1", "values": {"volume": 16.46, "a": 5.824}, "minus_measured": {"volume": -0.89, "a": -0.103}, "volume_above_measured_percent": -5.1, "magnetic_order": "ferromagnetic"}, {"method": "r²SCAN", "program": "our DFT code", "values": {"volume": 17.03, "a": 5.89}, "minus_measured": {"volume": -0.32, "a": -0.037}, "volume_above_measured_percent": -1.9, "magnetic_order": "ferromagnetic", "vCPU_hours": 0.89, "longest_run": "Our DFT code, r²SCAN relaxation (6 atoms, 392 k-points, spin-polarised, 4 steps): 87 s on 16 vCPUs (Intel Xeon)"}, {"method": "r²SCAN", "program": "VASP 6.6.1", "values": {"volume": 17.06, "a": 5.893}, "minus_measured": {"volume": -0.29, "a": -0.034}, "volume_above_measured_percent": -1.7, "magnetic_order": "ferromagnetic"}, {"method": "r²SCAN", "program": "ABINIT 10.8.3", "values": {"volume": 17.08, "a": 5.896}, "minus_measured": {"volume": -0.27, "a": -0.031}, "volume_above_measured_percent": -1.6, "magnetic_order": "ferromagnetic"}, {"method": "r²SCAN+D3", "program": "our DFT code", "values": {"volume": 16.75, "a": 5.858}, "minus_measured": {"volume": -0.6, "a": -0.069}, "volume_above_measured_percent": -3.4, "magnetic_order": "ferromagnetic", "vCPU_hours": 0.52, "longest_run": "Our DFT code, r²SCAN+D3 single point (6 atoms, 864 k-points, spin-polarised): 57 s on 4 vCPUs (AMD EPYC)"}, {"method": "r²SCAN+D4", "program": "our DFT code", "values": {"volume": 16.85, "a": 5.869}, "minus_measured": {"volume": -0.5, "a": -0.058}, "volume_above_measured_percent": -2.9, "magnetic_order": "ferromagnetic", "vCPU_hours": 0.72, "longest_run": "Our DFT code, r²SCAN+D4 single point (6 atoms, 864 k-points, spin-polarised): 64 s on 4 vCPUs (AMD EPYC)"}, {"method": "r²SCAN+rVV10", "program": "our DFT code", "values": {"volume": 16.81, "a": 5.865}, "minus_measured": {"volume": -0.54, "a": -0.062}, "volume_above_measured_percent": -3.1, "magnetic_order": "ferromagnetic", "vCPU_hours": 0.26, "longest_run": "Our DFT code, r²SCAN+rVV10 single point (6 atoms, 864 k-points, spin-polarised): 19 s on 4 vCPUs (AMD EPYC)"}], "functionals with a Hubbard U": [{"method": "PBE+U", "program": "our DFT code", "values": {"volume": 18.44, "a": 6.048}, "minus_measured": {"volume": 1.09, "a": 0.121}, "volume_above_measured_percent": 6.3, "magnetic_order": "ferromagnetic", "vCPU_hours": 1.3, "longest_run": "Our DFT code, PBE+U relaxation (3 atoms, 16×16×16 k-mesh, spin-polarised, 3 steps): 1.7 min on 4 vCPUs (Intel Xeon)"}], "hybrid functionals": [{"method": "B3LYP", "program": "our DFT code", "values": {"volume": 18.08, "a": 6.008}, "minus_measured": {"volume": 0.73, "a": 0.081}, "volume_above_measured_percent": 4.2, "magnetic_order": "ferromagnetic", "vCPU_hours": 5.3, "longest_run": "Our DFT code, B3LYP relaxation (6 atoms, 216 k-points, spin-polarised, 4 steps): 6.8 min on 16 vCPUs (AMD EPYC)"}, {"method": "HSE06", "program": "our DFT code", "values": {"volume": 17.38, "a": 5.931}, "minus_measured": {"volume": 0.03, "a": 0.004}, "volume_above_measured_percent": 0.2, "magnetic_order": "ferromagnetic", "vCPU_hours": 4.7, "longest_run": "Our DFT code, HSE06 relaxation (6 atoms, 216 k-points, spin-polarised, 4 steps): 5.7 min on 16 vCPUs (AMD EPYC)"}, {"method": "HSE06+D3", "program": "our DFT code", "values": {"volume": 16.61, "a": 5.841}, "minus_measured": {"volume": -0.74, "a": -0.086}, "volume_above_measured_percent": -4.3, "magnetic_order": "ferromagnetic", "vCPU_hours": 4.8, "longest_run": "Our DFT code, HSE06+D3 relaxation (6 atoms, 216 k-points, spin-polarised, 4 steps): 6.2 min on 16 vCPUs (AMD EPYC)"}, {"method": "HSEsol", "program": "our DFT code", "values": {"volume": 16.8, "a": 5.864}, "minus_measured": {"volume": -0.55, "a": -0.063}, "volume_above_measured_percent": -3.2, "magnetic_order": "ferromagnetic", "vCPU_hours": 4.9, "longest_run": "Our DFT code, HSEsol relaxation (6 atoms, 216 k-points, spin-polarised, 4 steps): 6.5 min on 16 vCPUs (AMD EPYC)"}, {"method": "PBE0", "program": "our DFT code", "values": {"volume": 17.33, "a": 5.925}, "minus_measured": {"volume": -0.02, "a": -0.002}, "volume_above_measured_percent": -0.1, "magnetic_order": "ferromagnetic", "vCPU_hours": 6.5, "longest_run": "Our DFT code, PBE0 relaxation (6 atoms, 216 k-points, spin-polarised, 4 steps): 11 min on 16 vCPUs (AMD EPYC)"}, {"method": "r²SCAN0", "program": "our DFT code", "values": {"volume": 17.27, "a": 5.918}, "minus_measured": {"volume": -0.08, "a": -0.009}, "volume_above_measured_percent": -0.5, "magnetic_order": "ferromagnetic", "vCPU_hours": 6.2, "longest_run": "Our DFT code, r²SCAN0 relaxation (6 atoms, 216 k-points, spin-polarised, 4 steps): 11 min on 16 vCPUs (Intel Xeon)"}, {"method": "r²SCANh", "program": "our DFT code", "values": {"volume": 17.12, "a": 5.901}, "minus_measured": {"volume": -0.23, "a": -0.026}, "volume_above_measured_percent": -1.3, "magnetic_order": "ferromagnetic", "vCPU_hours": 4.5, "longest_run": "Our DFT code, r²SCANh single point (6 atoms, 216 k-points, spin-polarised): 4.7 min on 16 vCPUs (Intel Xeon)"}]}, "without_a_value": [{"methods": ["SCAN in VASP"], "why": "Our set-up doesn't run it."}, {"methods": ["r²SCAN-L in VASP"], "why": "Our set-up doesn't run it."}, {"methods": ["OFR2 in VASP"], "why": "It gave no result. The electrons did not reach self-consistency."}]}